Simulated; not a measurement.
{"formula": "Mg3(BO3)2", "space_group": "Pnnm", "property": "cell", "units": {"volume": "Å³ per atom", "a": "Å", "b": "Å", "c": "Å"}, "notes": ["The measured volume is a single paper's, mostly at room temperature, and other papers' can differ from it by 1 or 2%.", "A calculated cell leaves out zero-point and thermal expansion, unless its method names them.", "The starting structure is a measured one from the Crystallography Open Database, with 22 atoms in the primitive cell.", "A method without structure_from relaxed the crystal itself. Its time sums all of its runs on this crystal, with any search of magnetic orders. A method with structure_from starts from that ground state, whose runs its time leaves out, and so does one with relaxed_again_from, which then relaxes the crystal by its own method. Runs on elements and free atoms, which many crystals share, are mostly left out too. Machines differ, so like runs' times can differ severalfold. K-points are counted before symmetry."], "measured": [{"quantity": "volume", "value": 9.29, "conditions": "at an unlisted temperature", "source": "Zeitschrift für Kristallographie 166, 129, 1984; COD 9011448"}, {"quantity": "a", "value": 4.497, "conditions": "at an unlisted temperature", "source": "Zeitschrift für Kristallographie 166, 129, 1984; COD 9011448"}, {"quantity": "b", "value": 5.398, "conditions": "at an unlisted temperature", "source": "Zeitschrift für Kristallographie 166, 129, 1984; COD 9011448"}, {"quantity": "c", "value": 8.416, "conditions": "at an unlisted temperature", "source": "Zeitschrift für Kristallographie 166, 129, 1984; COD 9011448"}], "calculated": {"the local density approximation": [{"method": "LDA", "program": "dft", "values": {"volume": 8.96, "a": 4.456, "b": 5.309, "c": 8.329}, "minus_measured": {"volume": -0.33, "a": -0.041, "b": -0.089, "c": -0.087}, "volume_above_measured_percent": -3.6, "vCPU_hours": 0.074, "longest_run": "LDA single point (22 atoms, 48 k-points, spin-polarised): 14 s on 4 vCPUs (AMD EPYC)"}], "GGAs": [{"method": "BLYP", "program": "dft", "values": {"volume": 9.77, "a": 4.565, "b": 5.51, "c": 8.547}, "minus_measured": {"volume": 0.48, "a": 0.068, "b": 0.112, "c": 0.131}, "volume_above_measured_percent": 5.2, "vCPU_hours": 0.066, "longest_run": "BLYP relaxation (22 atoms, 48 k-points, 6 steps): 13 s on 4 vCPUs (AMD EPYC)"}, {"method": "PBE", "program": "dft", "values": {"volume": 9.59, "a": 4.54, "b": 5.461, "c": 8.507}, "minus_measured": {"volume": 0.3, "a": 0.043, "b": 0.063, "c": 0.091}, "volume_above_measured_percent": 3.2, "vCPU_hours": 0.087, "longest_run": "PBE relaxation (22 atoms, 48 k-points, 7 steps): 12 s on 4 vCPUs (AMD EPYC)"}, {"method": "PBEsol", "program": "dft", "values": {"volume": 9.3, "a": 4.504, "b": 5.389, "c": 8.434}, "minus_measured": {"volume": 0.01, "a": 0.007, "b": -0.009, "c": 0.018}, "volume_above_measured_percent": 0.2, "vCPU_hours": 0.11, "longest_run": "PBEsol single point with band energies (22 atoms, 48 k-points, bands at 86 k-points): 14 s on 16 vCPUs (Intel Xeon)"}, {"method": "revPBE", "program": "dft", "values": {"volume": 9.84, "a": 4.572, "b": 5.518, "c": 8.581}, "minus_measured": {"volume": 0.55, "a": 0.075, "b": 0.12, "c": 0.165}, "volume_above_measured_percent": 6.0, "vCPU_hours": 0.073, "longest_run": "revPBE relaxation (22 atoms, 48 k-points, 7 steps): 14 s on 4 vCPUs (AMD EPYC)"}, {"method": "RPBE", "program": "dft", "values": {"volume": 9.91, "a": 4.581, "b": 5.535, "c": 8.601}, "minus_measured": {"volume": 0.62, "a": 0.084, "b": 0.137, "c": 0.185}, "volume_above_measured_percent": 6.8, "vCPU_hours": 0.071, "longest_run": "RPBE single point (22 atoms, 48 k-points, spin-polarised): 14 s on 4 vCPUs (AMD EPYC)"}], "GGAs with dispersion forces": [{"method": "PBE+D3", "program": "dft", "values": {"volume": 9.34, "a": 4.511, "b": 5.402, "c": 8.433}, "minus_measured": {"volume": 0.05, "a": 0.014, "b": 0.004, "c": 0.017}, "volume_above_measured_percent": 0.6, "vCPU_hours": 0.084, "longest_run": "PBE+D3 relaxation (22 atoms, 48 k-points, 5 steps): 12 s on 4 vCPUs (AMD EPYC)"}, {"method": "revPBE+D3", "program": "dft", "values": {"volume": 9.33, "a": 4.513, "b": 5.398, "c": 8.43}, "minus_measured": {"volume": 0.04, "a": 0.016, "b": 0.0, "c": 0.014}, "volume_above_measured_percent": 0.5, "vCPU_hours": 0.12, "longest_run": "revPBE+D3 single point (22 atoms, 48 k-points, spin-polarised): 14 s on 4 vCPUs (AMD EPYC)"}], "meta-GGAs": [{"method": "r²SCAN", "program": "dft", "values": {"volume": 9.27, "a": 4.499, "b": 5.39, "c": 8.411}, "minus_measured": {"volume": -0.02, "a": 0.002, "b": -0.008, "c": -0.005}, "volume_above_measured_percent": -0.2, "vCPU_hours": 0.11, "longest_run": "r²SCAN single point with band energies (22 atoms, 48 k-points, bands at 86 k-points): 50 s on 4 vCPUs (AMD EPYC 7R43)"}, {"method": "r²SCAN+D3", "program": "dft", "values": {"volume": 9.16, "a": 4.486, "b": 5.364, "c": 8.375}, "minus_measured": {"volume": -0.13, "a": -0.011, "b": -0.034, "c": -0.041}, "volume_above_measured_percent": -1.4, "vCPU_hours": 0.13, "longest_run": "r²SCAN+D3 single point (22 atoms, 180 k-points): 22 s on 4 vCPUs (Intel Xeon)"}, {"method": "r²SCAN+D4", "program": "dft", "values": {"volume": 9.2, "a": 4.489, "b": 5.374, "c": 8.386}, "minus_measured": {"volume": -0.09, "a": -0.008, "b": -0.024, "c": -0.03}, "volume_above_measured_percent": -1.0, "vCPU_hours": 0.13, "longest_run": "r²SCAN+D4 single point (22 atoms, 180 k-points): 22 s on 4 vCPUs (Intel Xeon)"}, {"method": "r²SCAN+rVV10", "program": "dft", "values": {"volume": 9.2, "a": 4.491, "b": 5.371, "c": 8.386}, "minus_measured": {"volume": -0.09, "a": -0.006, "b": -0.027, "c": -0.03}, "volume_above_measured_percent": -1.0, "vCPU_hours": 0.16, "longest_run": "r²SCAN+rVV10 single point (22 atoms, 48 k-points, spin-polarised): 17 s on 4 vCPUs (AMD EPYC)"}], "hybrid functionals": [{"method": "B3LYP", "program": "dft", "values": {"volume": 9.45, "a": 4.52, "b": 5.439, "c": 8.455}, "minus_measured": {"volume": 0.16, "a": 0.023, "b": 0.041, "c": 0.039}, "volume_above_measured_percent": 1.8, "vCPU_hours": 0.25, "longest_run": "B3LYP relaxation (22 atoms, 18 k-points, 6 steps): 21 s on 16 vCPUs (AMD EPYC)"}, {"method": "HSE06", "program": "dft", "values": {"volume": 9.28, "a": 4.495, "b": 5.393, "c": 8.418}, "minus_measured": {"volume": -0.01, "a": -0.002, "b": -0.005, "c": 0.002}, "volume_above_measured_percent": -0.1, "vCPU_hours": 0.27, "longest_run": "HSE06 single point with band energies (22 atoms, 32 k-points, bands at 1 k-point): 22 s on 16 vCPUs (Intel Xeon)"}, {"method": "HSE06+D3", "program": "dft", "values": {"volume": 9.03, "a": 4.465, "b": 5.334, "c": 8.338}, "minus_measured": {"volume": -0.26, "a": -0.032, "b": -0.064, "c": -0.078}, "volume_above_measured_percent": -2.8, "vCPU_hours": 0.4, "longest_run": "HSE06+D3 relaxation (22 atoms, 18 k-points, 6 steps): 40 s on 16 vCPUs (Intel Xeon)"}, {"method": "HSEsol", "program": "dft", "values": {"volume": 9.09, "a": 4.47, "b": 5.346, "c": 8.364}, "minus_measured": {"volume": -0.2, "a": -0.027, "b": -0.052, "c": -0.052}, "volume_above_measured_percent": -2.2, "vCPU_hours": 0.74, "longest_run": "HSEsol relaxation (22 atoms, 18 k-points, 6 steps): 1.9 min on 16 vCPUs (Intel Xeon)"}, {"method": "PBE0", "program": "dft", "values": {"volume": 9.28, "a": 4.496, "b": 5.394, "c": 8.416}, "minus_measured": {"volume": -0.01, "a": -0.001, "b": -0.004, "c": 0.0}, "volume_above_measured_percent": -0.1, "vCPU_hours": 0.32, "longest_run": "PBE0 relaxation (22 atoms, 18 k-points, 4 steps): 32 s on 16 vCPUs (Intel Xeon)"}, {"method": "r²SCAN0", "program": "dft", "values": {"volume": 9.1, "a": 4.472, "b": 5.355, "c": 8.361}, "minus_measured": {"volume": -0.19, "a": -0.025, "b": -0.043, "c": -0.055}, "volume_above_measured_percent": -2.0, "vCPU_hours": 0.34, "longest_run": "r²SCAN0 relaxation (22 atoms, 18 k-points, 6 steps): 37 s on 16 vCPUs (Intel Xeon)"}, {"method": "r²SCANh", "program": "dft", "values": {"volume": 9.2, "a": 4.488, "b": 5.376, "c": 8.388}, "minus_measured": {"volume": -0.09, "a": -0.009, "b": -0.022, "c": -0.028}, "volume_above_measured_percent": -0.9, "vCPU_hours": 0.32, "longest_run": "r²SCANh relaxation (22 atoms, 18 k-points, 5 steps): 34 s on 16 vCPUs (Intel Xeon)"}]}}